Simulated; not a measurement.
{"formula": "CaF2", "space_group": "Fm-3m", "property": "stiffness", "units": {"bulk modulus": "GPa", "isotropic shear modulus": "GPa", "isotropic Young's modulus": "GPa", "elastic constant C₁₁": "GPa", "elastic constant C₁₂": "GPa", "elastic constant C₄₄": "GPa", "hardness": "GPa"}, "notes": ["Crystals usually soften as they warm, so a modulus that is measured at room temperature tends to lie below the true one at 0 K.", "A hardness depends on the load, and on the sample's defects and grain size.", "The starting structure is a measured one from the Crystallography Open Database, with 3 atoms in the primitive cell.", "A method without structure_from relaxed the crystal itself. Its time sums all of its runs on this crystal, with any search of magnetic orders. A method with structure_from starts from that ground state, whose runs its time leaves out, and so does one with relaxed_again_from, which then relaxes the crystal by its own method. Runs on elements and free atoms, which many crystals share, are mostly left out too. Machines differ, so like runs' times can differ severalfold. K-points are counted before symmetry."], "measured": [{"quantity": "bulk modulus", "value": 84.5, "conditions": "at 298 K, by ultrasonic pulse superposition, on a single crystal", "source": "Jones, thesis, 1976"}, {"quantity": "isotropic shear modulus", "value": 42.7, "conditions": "at 298 K, by ultrasonic pulse superposition, on a single crystal", "source": "Jones, thesis, 1976"}, {"quantity": "isotropic Young's modulus", "value": 110, "source": "quoted by Sanghera et al., Materials, 2012"}, {"quantity": "elastic constant C₁₁", "value": 165.1, "conditions": "at 298 K, by ultrasonic pulse superposition, on a single crystal", "source": "Jones, thesis, 1976"}, {"quantity": "elastic constant C₁₂", "value": 44.5, "conditions": "at room temperature, on a single crystal", "source": "quoted by Yousefpour and Bhattacharya, arXiv:2612.09144, 2026"}, {"quantity": "elastic constant C₄₄", "value": 33.8, "conditions": "at 298 K, by ultrasonic pulse superposition, on a single crystal", "source": "Jones, thesis, 1976"}, {"quantity": "hardness", "value": 1.87, "conditions": "a Vickers hardness, under a 50 g load, by indentation, on a single crystal", "source": "Newberg et al., NTIS Report AD-A023 460, 1976"}], "calculated": {"learned potentials": [{"method": "PET-MAD, Reuss's bound at 300 K, on a structure that the potential relaxed and DFT didn't", "program": "the learned potential PET-MAD", "relaxed_again_from": "r²SCAN", "calculation": "quasi-harmonic phonons in a learned potential", "values": {"bulk modulus": 81.3}, "details": {"bulk modulus": "and 85.7 at 0 K without vibrations"}, "minus_measured": {"bulk modulus": -3.2}, "vCPU_hours": 0.063, "longest_run": "The learned potential PET-MAD, relaxation, and quasi-harmonic phonons in supercells (3-atom unit cell): 42 s on 4 vCPUs (AMD EPYC)"}, {"method": "PET-OMAD, Reuss's bound at 300 K, on a structure that the potential relaxed and DFT didn't", "program": "the learned potential PET-OMAD", "relaxed_again_from": "r²SCAN", "calculation": "quasi-harmonic phonons in a learned potential", "values": {"bulk modulus": 79.2}, "details": {"bulk modulus": "and 86.3 at 0 K without vibrations"}, "minus_measured": {"bulk modulus": -5.3}, "vCPU_hours": 0.044, "longest_run": "The learned potential PET-OMAD, relaxation, and quasi-harmonic phonons in supercells (3-atom unit cell): 29 s on 4 vCPUs (AMD EPYC)"}, {"method": "PET-OMat, Reuss's bound at 300 K, on a structure that the potential relaxed and DFT didn't", "program": "the learned potential PET-OMat", "relaxed_again_from": "r²SCAN", "calculation": "quasi-harmonic phonons in a learned potential", "values": {"bulk modulus": 71.6}, "details": {"bulk modulus": "and 78.2 at 0 K without vibrations"}, "minus_measured": {"bulk modulus": -12.9}, "vCPU_hours": 0.039, "longest_run": "The learned potential PET-OMat, relaxation, and quasi-harmonic phonons in supercells (3-atom unit cell): 27 s on 4 vCPUs (AMD EPYC)"}], "the local density approximation": [{"method": "LDA", "program": "our DFT code", "structure_from": "LDA", "calculation": "small strains", "values": {"bulk modulus": 102, "isotropic shear modulus": 47.3, "isotropic Young's modulus": 123, "elastic constant C₁₁": 186, "elastic constant C₁₂": 59.1, "elastic constant C₄₄": 38.8}, "minus_measured": {"bulk modulus": 18, "isotropic shear modulus": 4.6, "isotropic Young's modulus": 13, "elastic constant C₁₁": 21, "elastic constant C₁₂": 14.6, "elastic constant C₄₄": 5.0}, "vCPU_hours": 0.0067, "longest_run": "Our DFT code, LDA relaxation in a fixed cell for the elastic constants (3 atoms, 8×8×8 k-mesh, 3 steps): 3 s on 4 vCPUs (Intel Xeon)"}], "GGAs": [{"method": "AM05", "program": "VASP 6.6.1", "structure_from": "AM05", "calculation": "small strains", "values": {"bulk modulus": 81.1, "isotropic shear modulus": 40.3, "isotropic Young's modulus": 104, "elastic constant C₁₁": 160, "elastic constant C₁₂": 41.4, "elastic constant C₄₄": 30.9}, "minus_measured": {"bulk modulus": -3.4, "isotropic shear modulus": -2.4, "isotropic Young's modulus": -6, "elastic constant C₁₁": -5, "elastic constant C₁₂": -3.1, "elastic constant C₄₄": -2.9}}, {"method": "BLYP", "program": "our DFT code", "structure_from": "BLYP", "calculation": "small strains", "values": {"bulk modulus": 75.8, "isotropic shear modulus": 37.1, "isotropic Young's modulus": 95.7, "elastic constant C₁₁": 151, "elastic constant C₁₂": 38.1, "elastic constant C₄₄": 27.8}, "minus_measured": {"bulk modulus": -8.7, "isotropic shear modulus": -5.6, "isotropic Young's modulus": -14.3, "elastic constant C₁₁": -14, "elastic constant C₁₂": -6.4, "elastic constant C₄₄": -6.0}, "vCPU_hours": 0.018, "longest_run": "Our DFT code, BLYP relaxation in a fixed cell for the elastic constants (3 atoms, 432 k-points, 2 steps): 8 s on 4 vCPUs (Intel Xeon)"}, {"method": "PBE", "program": "our DFT code", "structure_from": "PBE", "calculation": "small strains", "values": {"bulk modulus": 77.7, "isotropic shear modulus": 38.0, "isotropic Young's modulus": 98.0, "elastic constant C₁₁": 154, "elastic constant C₁₂": 39.5, "elastic constant C₄₄": 28.7}, "minus_measured": {"bulk modulus": -6.8, "isotropic shear modulus": -4.7, "isotropic Young's modulus": -12.0, "elastic constant C₁₁": -11, "elastic constant C₁₂": -5.0, "elastic constant C₄₄": -5.1}, "vCPU_hours": 0.0044, "longest_run": "Our DFT code, PBE relaxation in a fixed cell for the elastic constants (3 atoms, 432 k-points, 3 steps): 2 s on 4 vCPUs (Intel Xeon)"}, {"method": "PBEsol", "program": "our DFT code", "structure_from": "PBEsol", "calculation": "small strains", "values": {"bulk modulus": 86.6, "isotropic shear modulus": 41.9, "isotropic Young's modulus": 108, "elastic constant C₁₁": 166, "elastic constant C₁₂": 46.7, "elastic constant C₄₄": 32.9}, "minus_measured": {"bulk modulus": 2.1, "isotropic shear modulus": -0.8, "isotropic Young's modulus": -2, "elastic constant C₁₁": 1, "elastic constant C₁₂": 2.2, "elastic constant C₄₄": -0.9}, "vCPU_hours": 0.0067, "longest_run": "Our DFT code, PBEsol relaxation in a fixed cell for the elastic constants (3 atoms, 432 k-points, 3 steps): 3 s on 4 vCPUs (Intel Xeon)"}, {"method": "PBEsol, Reuss's bound at 300 K, on the crystal relaxed again in that", "program": "Our DFT code; the learned potential PET-OMAD; the learned potential PET-MAD; the learned potential PET-OMat", "relaxed_again_from": "r²SCAN", "calculation": "quasi-harmonic phonons", "notes": ["Learned potentials only chose its wavevectors and screened its stability."], "values": {"bulk modulus": 79.0}, "details": {"bulk modulus": "and 86.5 at 0 K without vibrations"}, "minus_measured": {"bulk modulus": -5.5}, "vCPU_hours": 0.47, "longest_run": "Our DFT code, PBEsol single point (12 atoms, 60 k-points): 25 s on 4 vCPUs (Intel Xeon)"}, {"method": "revPBE", "program": "our DFT code", "structure_from": "revPBE", "calculation": "small strains", "values": {"bulk modulus": 68.4, "isotropic shear modulus": 33.8, "isotropic Young's modulus": 87.1, "elastic constant C₁₁": 142, "elastic constant C₁₂": 31.6, "elastic constant C₄₄": 24.1}, "minus_measured": {"bulk modulus": -16.1, "isotropic shear modulus": -8.9, "isotropic Young's modulus": -22.9, "elastic constant C₁₁": -23, "elastic constant C₁₂": -12.9, "elastic constant C₄₄": -9.7}, "vCPU_hours": 0.0089, "longest_run": "Our DFT code, revPBE relaxation in a fixed cell for the elastic constants (3 atoms, 432 k-points, 2 steps): 5 s on 4 vCPUs (Intel Xeon)"}, {"method": "RPBE", "program": "our DFT code", "structure_from": "RPBE", "calculation": "small strains", "values": {"bulk modulus": 66.3, "isotropic shear modulus": 32.6, "isotropic Young's modulus": 84.1, "elastic constant C₁₁": 139, "elastic constant C₁₂": 29.9, "elastic constant C₄₄": 22.8}, "minus_measured": {"bulk modulus": -18.2, "isotropic shear modulus": -10.1, "isotropic Young's modulus": -25.9, "elastic constant C₁₁": -26, "elastic constant C₁₂": -14.6, "elastic constant C₄₄": -11.0}, "vCPU_hours": 0.016, "longest_run": "Our DFT code, RPBE relaxation in a fixed cell for the elastic constants (3 atoms, 432 k-points, 2 steps): 9 s on 4 vCPUs (Intel Xeon)"}], "GGAs with dispersion forces": [{"method": "BEEF-vdW", "program": "VASP 6.6.1", "structure_from": "BEEF-vdW", "calculation": "small strains", "values": {"bulk modulus": 69.4, "isotropic shear modulus": 35.6, "isotropic Young's modulus": 91.1, "elastic constant C₁₁": 145, "elastic constant C₁₂": 31.6, "elastic constant C₄₄": 25.7}, "minus_measured": {"bulk modulus": -15.1, "isotropic shear modulus": -7.1, "isotropic Young's modulus": -18.9, "elastic constant C₁₁": -20, "elastic constant C₁₂": -12.9, "elastic constant C₄₄": -8.1}}, {"method": "optB86b-vdW", "program": "VASP 6.6.1", "structure_from": "optB86b-vdW", "calculation": "small strains", "values": {"bulk modulus": 84.8, "isotropic shear modulus": 41.4, "isotropic Young's modulus": 107, "elastic constant C₁₁": 164, "elastic constant C₁₂": 44.9, "elastic constant C₄₄": 32.2}, "minus_measured": {"bulk modulus": 0.3, "isotropic shear modulus": -1.3, "isotropic Young's modulus": -3, "elastic constant C₁₁": -1, "elastic constant C₁₂": 0.4, "elastic constant C₄₄": -1.6}}, {"method": "optB88-vdW", "program": "VASP 6.6.1", "structure_from": "optB88-vdW", "calculation": "small strains", "values": {"bulk modulus": 85.9, "isotropic shear modulus": 41.4, "isotropic Young's modulus": 107, "elastic constant C₁₁": 165, "elastic constant C₁₂": 46.1, "elastic constant C₄₄": 32.3}, "minus_measured": {"bulk modulus": 1.4, "isotropic shear modulus": -1.3, "isotropic Young's modulus": -3, "elastic constant C₁₁": 0, "elastic constant C₁₂": 1.6, "elastic constant C₄₄": -1.5}}, {"method": "PBE+D3", "program": "our DFT code", "structure_from": "PBE+D3", "calculation": "small strains", "values": {"bulk modulus": 81.8, "isotropic shear modulus": 39.8, "isotropic Young's modulus": 103, "elastic constant C₁₁": 160, "elastic constant C₁₂": 42.8, "elastic constant C₄₄": 30.7}, "minus_measured": {"bulk modulus": -2.7, "isotropic shear modulus": -2.9, "isotropic Young's modulus": -7, "elastic constant C₁₁": -5, "elastic constant C₁₂": -1.7, "elastic constant C₄₄": -3.1}, "vCPU_hours": 0.0044, "longest_run": "Our DFT code, PBE+D3 relaxation in a fixed cell for the elastic constants (3 atoms, 432 k-points, 3 steps): 2 s on 4 vCPUs (Intel Xeon)"}, {"method": "rev-vdW-DF2", "program": "VASP 6.6.1", "structure_from": "rev-vdW-DF2", "calculation": "small strains", "values": {"bulk modulus": 83.6, "isotropic shear modulus": 41.2, "isotropic Young's modulus": 106, "elastic constant C₁₁": 163, "elastic constant C₁₂": 44.0, "elastic constant C₄₄": 32.1}, "minus_measured": {"bulk modulus": -0.9, "isotropic shear modulus": -1.5, "isotropic Young's modulus": -4, "elastic constant C₁₁": -2, "elastic constant C₁₂": -0.5, "elastic constant C₄₄": -1.7}}, {"method": "revPBE+D3", "program": "our DFT code", "structure_from": "revPBE+D3", "calculation": "small strains", "values": {"bulk modulus": 75.5, "isotropic shear modulus": 37.6, "isotropic Young's modulus": 96.7, "elastic constant C₁₁": 152, "elastic constant C₁₂": 37.5, "elastic constant C₄₄": 28.2}, "minus_measured": {"bulk modulus": -9.0, "isotropic shear modulus": -5.1, "isotropic Young's modulus": -13.3, "elastic constant C₁₁": -13, "elastic constant C₁₂": -7.0, "elastic constant C₄₄": -5.6}, "vCPU_hours": 0.022, "longest_run": "Our DFT code, revPBE+D3 relaxation in a fixed cell for the elastic constants (3 atoms, 432 k-points, 3 steps): 11 s on 4 vCPUs (Intel Xeon)"}, {"method": "rVV10", "program": "VASP 6.6.1", "structure_from": "rVV10", "calculation": "small strains", "values": {"bulk modulus": 86.9, "isotropic shear modulus": 40.8, "isotropic Young's modulus": 106, "elastic constant C₁₁": 164, "elastic constant C₁₂": 48.2, "elastic constant C₄₄": 32.1}, "minus_measured": {"bulk modulus": 2.4, "isotropic shear modulus": -1.9, "isotropic Young's modulus": -4, "elastic constant C₁₁": -1, "elastic constant C₁₂": 3.7, "elastic constant C₄₄": -1.7}}, {"method": "vdW-DF-cx", "program": "VASP 6.6.1", "structure_from": "vdW-DF-cx", "calculation": "small strains", "values": {"bulk modulus": 82.7, "isotropic shear modulus": 41.3, "isotropic Young's modulus": 106, "elastic constant C₁₁": 162, "elastic constant C₁₂": 42.9, "elastic constant C₄₄": 32.1}, "minus_measured": {"bulk modulus": -1.8, "isotropic shear modulus": -1.4, "isotropic Young's modulus": -4, "elastic constant C₁₁": -3, "elastic constant C₁₂": -1.6, "elastic constant C₄₄": -1.7}}, {"method": "vdW-DF2", "program": "VASP 6.6.1", "structure_from": "vdW-DF2", "calculation": "small strains", "values": {"bulk modulus": 80.7, "isotropic shear modulus": 39.0, "isotropic Young's modulus": 101, "elastic constant C₁₁": 156, "elastic constant C₁₂": 43.0, "elastic constant C₄₄": 30.2}, "minus_measured": {"bulk modulus": -3.8, "isotropic shear modulus": -3.7, "isotropic Young's modulus": -9, "elastic constant C₁₁": -9, "elastic constant C₁₂": -1.5, "elastic constant C₄₄": -3.6}}, {"method": "vdW-DF3-opt2", "program": "VASP 6.6.1", "structure_from": "vdW-DF3-opt2", "calculation": "small strains", "values": {"bulk modulus": 85.7, "isotropic shear modulus": 42.0, "isotropic Young's modulus": 108, "elastic constant C₁₁": 166, "elastic constant C₁₂": 45.7, "elastic constant C₄₄": 33.0}, "minus_measured": {"bulk modulus": 1.2, "isotropic shear modulus": -0.7, "isotropic Young's modulus": -2, "elastic constant C₁₁": 1, "elastic constant C₁₂": 1.2, "elastic constant C₄₄": -0.8}}], "meta-GGAs": [{"method": "LAK", "program": "VASP 6.6.1", "structure_from": "LAK", "calculation": "small strains", "values": {"bulk modulus": 94.3, "isotropic shear modulus": 45.7, "isotropic Young's modulus": 118, "elastic constant C₁₁": 176, "elastic constant C₁₂": 53.5, "elastic constant C₄₄": 37.5}, "minus_measured": {"bulk modulus": 9.8, "isotropic shear modulus": 3.0, "isotropic Young's modulus": 8, "elastic constant C₁₁": 11, "elastic constant C₁₂": 9.0, "elastic constant C₄₄": 3.7}}, {"method": "MS2", "program": "VASP 6.6.1", "structure_from": "MS2", "calculation": "small strains", "values": {"bulk modulus": 86.3, "isotropic shear modulus": 42.9, "isotropic Young's modulus": 110, "elastic constant C₁₁": 166, "elastic constant C₁₂": 46.5, "elastic constant C₄₄": 34.3}, "minus_measured": {"bulk modulus": 1.8, "isotropic shear modulus": 0.2, "isotropic Young's modulus": 0, "elastic constant C₁₁": 1, "elastic constant C₁₂": 2.0, "elastic constant C₄₄": 0.5}}, {"method": "OFR2", "program": "VASP 6.6.1", "structure_from": "OFR2", "calculation": "small strains", "values": {"bulk modulus": 91.4, "isotropic shear modulus": 44.1, "isotropic Young's modulus": 114, "elastic constant C₁₁": 172, "elastic constant C₁₂": 50.8, "elastic constant C₄₄": 35.5}, "minus_measured": {"bulk modulus": 6.9, "isotropic shear modulus": 1.4, "isotropic Young's modulus": 4, "elastic constant C₁₁": 7, "elastic constant C₁₂": 6.3, "elastic constant C₄₄": 1.7}}, {"method": "revTPSS", "program": "VASP 6.6.1", "structure_from": "revTPSS", "calculation": "small strains", "values": {"bulk modulus": 80.9, "isotropic shear modulus": 41.7, "isotropic Young's modulus": 107, "elastic constant C₁₁": 159, "elastic constant C₁₂": 41.7, "elastic constant C₄₄": 33.0}, "minus_measured": {"bulk modulus": -3.6, "isotropic shear modulus": -1.0, "isotropic Young's modulus": -3, "elastic constant C₁₁": -6, "elastic constant C₁₂": -2.8, "elastic constant C₄₄": -0.8}}, {"method": "r²SCAN", "program": "our DFT code", "structure_from": "r²SCAN", "calculation": "small strains", "values": {"bulk modulus": 89.7, "isotropic shear modulus": 44.3, "isotropic Young's modulus": 114, "elastic constant C₁₁": 172, "elastic constant C₁₂": 48.6, "elastic constant C₄₄": 35.4}, "minus_measured": {"bulk modulus": 5.2, "isotropic shear modulus": 1.6, "isotropic Young's modulus": 4, "elastic constant C₁₁": 7, "elastic constant C₁₂": 4.1, "elastic constant C₄₄": 1.6}, "vCPU_hours": 0.0067, "longest_run": "Our DFT code, r²SCAN relaxation in a fixed cell for the elastic constants (3 atoms, 432 k-points, 3 steps): 3 s on 4 vCPUs (AMD EPYC 9R45)"}, {"method": "r²SCAN", "program": "VASP 6.6.1", "structure_from": "r²SCAN", "calculation": "small strains", "values": {"bulk modulus": 89.8, "isotropic shear modulus": 44.5, "isotropic Young's modulus": 115, "elastic constant C₁₁": 172, "elastic constant C₁₂": 48.4, "elastic constant C₄₄": 35.6}, "minus_measured": {"bulk modulus": 5.3, "isotropic shear modulus": 1.8, "isotropic Young's modulus": 5, "elastic constant C₁₁": 7, "elastic constant C₁₂": 3.9, "elastic constant C₄₄": 1.8}}, {"method": "r²SCAN+D3", "program": "our DFT code", "structure_from": "r²SCAN+D3", "calculation": "small strains", "values": {"bulk modulus": 92.1, "isotropic shear modulus": 45.3, "isotropic Young's modulus": 117, "elastic constant C₁₁": 175, "elastic constant C₁₂": 50.5, "elastic constant C₄₄": 36.4}, "minus_measured": {"bulk modulus": 7.6, "isotropic shear modulus": 2.6, "isotropic Young's modulus": 7, "elastic constant C₁₁": 10, "elastic constant C₁₂": 6.0, "elastic constant C₄₄": 2.6}, "vCPU_hours": 0.048, "longest_run": "Our DFT code, r²SCAN+D3 relaxation in a fixed cell for the elastic constants (3 atoms, 432 k-points, 3 steps): 26 s on 4 vCPUs (Intel Xeon)"}, {"method": "r²SCAN+D4", "program": "our DFT code", "structure_from": "r²SCAN+D4", "calculation": "small strains", "values": {"bulk modulus": 91.0, "isotropic shear modulus": 44.8, "isotropic Young's modulus": 116, "elastic constant C₁₁": 174, "elastic constant C₁₂": 49.6, "elastic constant C₄₄": 36.0}, "minus_measured": {"bulk modulus": 6.5, "isotropic shear modulus": 2.1, "isotropic Young's modulus": 6, "elastic constant C₁₁": 9, "elastic constant C₁₂": 5.1, "elastic constant C₄₄": 2.2}, "vCPU_hours": 0.02, "longest_run": "Our DFT code, r²SCAN+D4 relaxation in a fixed cell for the elastic constants (3 atoms, 432 k-points, 3 steps): 9 s on 4 vCPUs (Intel Xeon)"}, {"method": "r²SCAN+rVV10", "program": "our DFT code", "structure_from": "r²SCAN+rVV10", "calculation": "small strains", "values": {"bulk modulus": 93.0, "isotropic shear modulus": 45.3, "isotropic Young's modulus": 117, "elastic constant C₁₁": 176, "elastic constant C₁₂": 51.5, "elastic constant C₄₄": 36.6}, "minus_measured": {"bulk modulus": 8.5, "isotropic shear modulus": 2.6, "isotropic Young's modulus": 7, "elastic constant C₁₁": 11, "elastic constant C₁₂": 7.0, "elastic constant C₄₄": 2.8}, "vCPU_hours": 0.073, "longest_run": "Our DFT code, r²SCAN+rVV10 relaxation in a fixed cell for the elastic constants (3 atoms, 432 k-points, 3 steps): 33 s on 4 vCPUs (Intel Xeon)"}, {"method": "r²SCAN, Reuss's bound at 300 K", "program": "Our DFT code; the learned potential PET-OMAD; the learned potential PET-MAD; the learned potential PET-OMat", "structure_from": "r²SCAN", "calculation": "quasi-harmonic phonons", "notes": ["Learned potentials only chose its wavevectors and screened its stability."], "values": {"bulk modulus": 82.6}, "details": {"bulk modulus": "and 89.6 at 0 K without vibrations"}, "minus_measured": {"bulk modulus": -1.9}, "vCPU_hours": 0.5, "longest_run": "Our DFT code, r²SCAN single point (12 atoms, 72 k-points): 21 s on 4 vCPUs (Intel Xeon)"}, {"method": "SCAN", "program": "VASP 6.6.1", "structure_from": "SCAN", "calculation": "small strains", "values": {"bulk modulus": 93.1, "isotropic shear modulus": 44.8, "isotropic Young's modulus": 116, "elastic constant C₁₁": 176, "elastic constant C₁₂": 51.4, "elastic constant C₄₄": 35.8}, "minus_measured": {"bulk modulus": 8.6, "isotropic shear modulus": 2.1, "isotropic Young's modulus": 6, "elastic constant C₁₁": 11, "elastic constant C₁₂": 6.9, "elastic constant C₄₄": 2.0}}], "hybrid functionals": [{"method": "B3LYP", "program": "our DFT code", "structure_from": "B3LYP", "calculation": "small strains in a hybrid", "notes": ["Our DFT code strained the relaxed crystal in B3LYP. Its stresses are corrected for a coarse k-mesh by runs of r²SCAN."], "values": {"bulk modulus": 82.4, "isotropic shear modulus": 41.1, "isotropic Young's modulus": 106, "elastic constant C₁₁": 162, "elastic constant C₁₂": 42.4, "elastic constant C₄₄": 31.8}, "minus_measured": {"bulk modulus": -2.1, "isotropic shear modulus": -1.6, "isotropic Young's modulus": -4, "elastic constant C₁₁": -3, "elastic constant C₁₂": -2.1, "elastic constant C₄₄": -2.0}, "vCPU_hours": 0.034, "longest_run": "Our DFT code, r²SCAN relaxation in a fixed cell for the elastic constants (3 atoms, 432 k-points, 3 steps): 7 s on 4 vCPUs (Intel Xeon)"}, {"method": "HSE06", "program": "our DFT code", "structure_from": "HSE06", "calculation": "small strains in HSE06", "notes": ["Our DFT code strained the relaxed crystal in HSE06. Its stresses are corrected for a coarse k-mesh by runs of r²SCAN."], "values": {"bulk modulus": 83.4, "isotropic shear modulus": 41.8, "isotropic Young's modulus": 107, "elastic constant C₁₁": 165, "elastic constant C₁₂": 42.8, "elastic constant C₄₄": 32.4}, "minus_measured": {"bulk modulus": -1.1, "isotropic shear modulus": -0.9, "isotropic Young's modulus": -3, "elastic constant C₁₁": 0, "elastic constant C₁₂": -1.7, "elastic constant C₄₄": -1.4}, "vCPU_hours": 0.12, "longest_run": "Our DFT code, HSE06 relaxation in a fixed cell for the elastic constants (3 atoms, 4×4×4 k-mesh, 2 steps): 14 s on 16 vCPUs (Intel Xeon)"}, {"method": "HSE06+D3", "program": "our DFT code", "structure_from": "HSE06+D3", "calculation": "small strains in HSE06", "notes": ["Our DFT code strained the relaxed crystal in HSE06+D3. Its stresses are corrected for a coarse k-mesh by runs of r²SCAN+rVV10."], "values": {"bulk modulus": 89.2, "isotropic shear modulus": 44.4, "isotropic Young's modulus": 114, "elastic constant C₁₁": 173, "elastic constant C₁₂": 47.4, "elastic constant C₄₄": 35.1}, "minus_measured": {"bulk modulus": 4.7, "isotropic shear modulus": 1.7, "isotropic Young's modulus": 4, "elastic constant C₁₁": 8, "elastic constant C₁₂": 2.9, "elastic constant C₄₄": 1.3}, "vCPU_hours": 0.11, "longest_run": "Our DFT code, r²SCAN+rVV10 relaxation in a fixed cell for the elastic constants (3 atoms, 432 k-points, 3 steps): 11 s on 4 vCPUs (Intel Xeon)"}, {"method": "HSEsol", "program": "our DFT code", "structure_from": "HSEsol", "calculation": "small strains in a hybrid", "notes": ["Our DFT code strained the relaxed crystal in HSEsol. Its stresses are corrected for a coarse k-mesh by runs of r²SCAN."], "values": {"bulk modulus": 91.2, "isotropic shear modulus": 45.2, "isotropic Young's modulus": 116, "elastic constant C₁₁": 175, "elastic constant C₁₂": 49.2, "elastic constant C₄₄": 36.1}, "minus_measured": {"bulk modulus": 6.7, "isotropic shear modulus": 2.5, "isotropic Young's modulus": 6, "elastic constant C₁₁": 10, "elastic constant C₁₂": 4.7, "elastic constant C₄₄": 2.3}, "vCPU_hours": 0.061, "longest_run": "Our DFT code, HSEsol relaxation in a fixed cell for the elastic constants (3 atoms, 4×4×4 k-mesh, 2 steps): 6 s on 16 vCPUs (AMD EPYC)"}, {"method": "PBE0", "program": "our DFT code", "structure_from": "PBE0", "calculation": "small strains in a hybrid", "notes": ["Our DFT code strained the relaxed crystal in PBE0. Its stresses are corrected for a coarse k-mesh by runs of r²SCAN."], "values": {"bulk modulus": 83.9, "isotropic shear modulus": 42.1, "isotropic Young's modulus": 108, "elastic constant C₁₁": 165, "elastic constant C₁₂": 43.2, "elastic constant C₄₄": 32.7}, "minus_measured": {"bulk modulus": -0.6, "isotropic shear modulus": -0.6, "isotropic Young's modulus": -2, "elastic constant C₁₁": 0, "elastic constant C₁₂": -1.3, "elastic constant C₄₄": -1.1}, "vCPU_hours": 0.053, "longest_run": "Our DFT code, PBE0 relaxation in a fixed cell for the elastic constants (3 atoms, 4×4×4 k-mesh, 2 steps): 5 s on 16 vCPUs (AMD EPYC)"}, {"method": "r²SCAN0", "program": "our DFT code", "structure_from": "r²SCAN0", "calculation": "small strains in a hybrid", "notes": ["Our DFT code strained the relaxed crystal in r²SCAN0. Its stresses are corrected for a coarse k-mesh by runs of r²SCAN."], "values": {"bulk modulus": 92.5, "isotropic shear modulus": 46.5, "isotropic Young's modulus": 119, "elastic constant C₁₁": 177, "elastic constant C₁₂": 50.1, "elastic constant C₄₄": 37.6}, "minus_measured": {"bulk modulus": 8.0, "isotropic shear modulus": 3.8, "isotropic Young's modulus": 9, "elastic constant C₁₁": 12, "elastic constant C₁₂": 5.6, "elastic constant C₄₄": 3.8}, "vCPU_hours": 0.074, "longest_run": "Our DFT code, r²SCAN0 relaxation in a fixed cell for the elastic constants (3 atoms, 4×4×4 k-mesh, 2 steps): 7 s on 16 vCPUs (AMD EPYC)"}, {"method": "r²SCANh", "program": "our DFT code", "structure_from": "r²SCANh", "calculation": "small strains in a hybrid", "notes": ["Our DFT code strained the relaxed crystal in r²SCANh. Its stresses are corrected for a coarse k-mesh by runs of r²SCAN."], "values": {"bulk modulus": 90.5, "isotropic shear modulus": 44.9, "isotropic Young's modulus": 116, "elastic constant C₁₁": 174, "elastic constant C₁₂": 48.9, "elastic constant C₄₄": 36.0}, "minus_measured": {"bulk modulus": 6.0, "isotropic shear modulus": 2.2, "isotropic Young's modulus": 6, "elastic constant C₁₁": 9, "elastic constant C₁₂": 4.4, "elastic constant C₄₄": 2.2}, "vCPU_hours": 0.043, "longest_run": "Our DFT code, r²SCANh relaxation in a fixed cell for the elastic constants (3 atoms, 4×4×4 k-mesh, 1 step): 4 s on 16 vCPUs (AMD EPYC)"}], "the RPA": [{"method": "RPA", "program": "VASP 6.6.1; our DFT code", "structure_from": "r²SCAN", "calculation": "the RPA on the bulk modulus", "uncertainty_of_the_calculation": {"bulk modulus": 5.0}, "values": {"bulk modulus": 88.6}, "minus_measured": {"bulk modulus": 4.1}}], "quantum Monte Carlo and coupled clusters": [{"method": "AFQMC, under hydrostatic pressure", "program": "Our DFT code; VASP 6.6.1", "structure_from": "r²SCAN", "calculation": "AFQMC on the volume", "qualified_as": {"bulk modulus": "in a supercell of 6 atoms, carried to the infinite crystal by the RPA"}, "uncertainty_of_the_calculation": {"bulk modulus": 8.0}, "notes": ["Our DFT code calculated the energy by auxiliary-field quantum Monte Carlo (AFQMC) at 12.13, 13.41 and 14.82 Å³ per atom, in a supercell of 6 atoms at one k-point, with a basis made from PBEsol's orbitals. VASP carried it to the infinite crystal by the random-phase approximation (RPA) on Hartree–Fock orbitals."], "values": {"bulk modulus": 86.3}, "minus_measured": {"bulk modulus": 1.8}}]}}